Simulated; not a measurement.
{"formula": "ZrSi2", "space_group": "Cmcm", "property": "cell", "units": {"volume": "Å³ per atom", "a": "Å", "b": "Å", "c": "Å"}, "notes": ["The measured volume is a single paper's, mostly at room temperature, and other papers' can differ from it by 1 or 2%.", "A calculated cell leaves out zero-point and thermal expansion, unless its method names them.", "The starting structure is a measured one from the Crystallography Open Database, with 6 atoms in the primitive cell.", "A method without structure_from relaxed the crystal itself. Its time sums all of its runs on this crystal, with any search of magnetic orders. A method with structure_from starts from that ground state, whose runs its time leaves out, and so does one with relaxed_again_from, which then relaxes the crystal by its own method. Runs on elements and free atoms, which many crystals share, are mostly left out too. Machines differ, so like runs' times can differ severalfold. K-points are counted before symmetry."], "measured": [{"quantity": "volume", "value": 16.71, "conditions": "at an unlisted temperature", "source": "Zatorska et al., Journal of Alloys and Compounds 346, 154, 2002; COD 1532424"}, {"quantity": "a", "value": 3.706, "conditions": "at an unlisted temperature", "source": "Zatorska et al., Journal of Alloys and Compounds 346, 154, 2002; COD 1532424"}, {"quantity": "b", "value": 14.735, "conditions": "at an unlisted temperature", "source": "Zatorska et al., Journal of Alloys and Compounds 346, 154, 2002; COD 1532424"}, {"quantity": "c", "value": 3.672, "conditions": "at an unlisted temperature", "source": "Zatorska et al., Journal of Alloys and Compounds 346, 154, 2002; COD 1532424"}], "calculated": {"learned potentials": [{"method": "MACE-MPA-0 (a learned potential that was trained on PBE), at its own relaxed structure and not DFT's", "program": "UPET 0.3.1; MACE 0.3.16; ASE 3.30", "calculation": "a look by learned potentials", "values": {"volume": 16.71}, "minus_measured": {"volume": 0.0}, "vCPU_hours": 0.17, "longest_run": "The learned potentials MACE-MPA-0, PET-MAD, PET-OMat and PET-OMATPES, relaxation in each (6 atoms): 25 s on 4 vCPUs (Intel Xeon)", "time_is_shared_with": ["PET-MAD", "PET-OMATPES", "PET-OMat"]}, {"method": "PET-MAD (a learned potential that was trained on r²SCAN), at its own relaxed structure and not DFT's", "program": "UPET 0.3.1; MACE 0.3.16; ASE 3.30", "calculation": "a look by learned potentials", "values": {"volume": 16.74}, "minus_measured": {"volume": 0.03}, "vCPU_hours": 0.17, "longest_run": "The learned potentials MACE-MPA-0, PET-MAD, PET-OMat and PET-OMATPES, relaxation in each (6 atoms): 25 s on 4 vCPUs (Intel Xeon)", "time_is_shared_with": ["PET-OMATPES", "PET-OMat", "MACE-MPA-0"]}, {"method": "PET-OMat (a learned potential that was trained on PBE), at its own relaxed structure and not DFT's", "program": "UPET 0.3.1; MACE 0.3.16; ASE 3.30", "calculation": "a look by learned potentials", "values": {"volume": 16.84}, "minus_measured": {"volume": 0.13}, "vCPU_hours": 0.17, "longest_run": "The learned potentials MACE-MPA-0, PET-MAD, PET-OMat and PET-OMATPES, relaxation in each (6 atoms): 25 s on 4 vCPUs (Intel Xeon)", "time_is_shared_with": ["PET-MAD", "PET-OMATPES", "MACE-MPA-0"]}, {"method": "PET-OMATPES (a learned potential that was trained on r²SCAN), at its own relaxed structure and not DFT's", "program": "UPET 0.3.1; MACE 0.3.16; ASE 3.30", "calculation": "a look by learned potentials", "values": {"volume": 16.77}, "minus_measured": {"volume": 0.06}, "vCPU_hours": 0.17, "longest_run": "The learned potentials MACE-MPA-0, PET-MAD, PET-OMat and PET-OMATPES, relaxation in each (6 atoms): 25 s on 4 vCPUs (Intel Xeon)", "time_is_shared_with": ["PET-MAD", "PET-OMat", "MACE-MPA-0"]}], "the local density approximation": [{"method": "LDA", "program": "our DFT code", "values": {"volume": 16.02, "a": 3.649, "b": 14.495, "c": 3.634}, "minus_measured": {"volume": -0.69, "a": -0.057, "b": -0.24, "c": -0.038}, "volume_above_measured_percent": -4.1, "vCPU_hours": 0.12, "longest_run": "Our DFT code, LDA relaxation (6 atoms, 384 k-points, 6 steps): 22 s on 4 vCPUs (Intel Xeon)"}], "GGAs": [{"method": "BLYP", "program": "our DFT code", "values": {"volume": 17.78, "a": 3.756, "b": 15.31, "c": 3.71}, "minus_measured": {"volume": 1.07, "a": 0.05, "b": 0.575, "c": 0.038}, "volume_above_measured_percent": 6.4, "vCPU_hours": 0.11, "longest_run": "Our DFT code, BLYP relaxation (6 atoms, 384 k-points, 7 steps): 14 s on 4 vCPUs (AMD EPYC)"}, {"method": "PBE", "program": "VASP 6.6.1", "values": {"volume": 16.81, "a": 3.702, "b": 14.828, "c": 3.676}, "minus_measured": {"volume": 0.1, "a": -0.004, "b": 0.093, "c": 0.004}, "volume_above_measured_percent": 0.6}, {"method": "PBE", "program": "our DFT code", "values": {"volume": 16.8, "a": 3.703, "b": 14.795, "c": 3.679}, "minus_measured": {"volume": 0.09, "a": -0.003, "b": 0.06, "c": 0.007}, "volume_above_measured_percent": 0.5, "vCPU_hours": 0.13, "longest_run": "Our DFT code, PBE relaxation (6 atoms, 384 k-points, 7 steps): 26 s on 4 vCPUs (Intel Xeon)"}, {"method": "PBEsol", "program": "our DFT code", "values": {"volume": 16.31, "a": 3.674, "b": 14.568, "c": 3.656}, "minus_measured": {"volume": -0.4, "a": -0.032, "b": -0.167, "c": -0.016}, "volume_above_measured_percent": -2.4, "vCPU_hours": 0.1, "longest_run": "Our DFT code, PBEsol relaxation (6 atoms, 384 k-points, 6 steps): 24 s on 4 vCPUs (Intel Xeon)"}, {"method": "PBEsol", "program": "VASP 6.6.1", "values": {"volume": 16.33, "a": 3.675, "b": 14.584, "c": 3.657}, "minus_measured": {"volume": -0.38, "a": -0.031, "b": -0.151, "c": -0.015}, "volume_above_measured_percent": -2.3}, {"method": "revPBE", "program": "our DFT code", "values": {"volume": 17.0, "a": 3.717, "b": 14.87, "c": 3.692}, "minus_measured": {"volume": 0.29, "a": 0.011, "b": 0.135, "c": 0.02}, "volume_above_measured_percent": 1.8, "vCPU_hours": 0.1, "longest_run": "Our DFT code, revPBE relaxation (6 atoms, 384 k-points, 7 steps): 13 s on 4 vCPUs (AMD EPYC)"}, {"method": "RPBE", "program": "our DFT code", "values": {"volume": 17.08, "a": 3.722, "b": 14.9, "c": 3.696}, "minus_measured": {"volume": 0.37, "a": 0.016, "b": 0.165, "c": 0.024}, "volume_above_measured_percent": 2.2, "vCPU_hours": 0.1, "longest_run": "Our DFT code, RPBE relaxation (6 atoms, 384 k-points, 6 steps): 12 s on 4 vCPUs (AMD EPYC)"}], "GGAs with dispersion forces": [{"method": "BEEF-vdW", "program": "VASP 6.6.1", "values": {"volume": 16.74, "a": 3.699, "b": 14.791, "c": 3.673}, "minus_measured": {"volume": 0.03, "a": -0.007, "b": 0.056, "c": 0.001}, "volume_above_measured_percent": 0.2}, {"method": "optB86b-vdW", "program": "VASP 6.6.1", "values": {"volume": 16.7, "a": 3.696, "b": 14.768, "c": 3.672}, "minus_measured": {"volume": -0.01, "a": -0.01, "b": 0.033, "c": 0.0}, "volume_above_measured_percent": 0.0}, {"method": "optB88-vdW", "program": "VASP 6.6.1", "values": {"volume": 17.03, "a": 3.712, "b": 14.955, "c": 3.681}, "minus_measured": {"volume": 0.32, "a": 0.006, "b": 0.22, "c": 0.009}, "volume_above_measured_percent": 1.9}, {"method": "PBE+D3", "program": "our DFT code", "values": {"volume": 16.17, "a": 3.665, "b": 14.53, "c": 3.644}, "minus_measured": {"volume": -0.54, "a": -0.041, "b": -0.205, "c": -0.028}, "volume_above_measured_percent": -3.2, "vCPU_hours": 0.082, "longest_run": "Our DFT code, PBE+D3 relaxation (6 atoms, 384 k-points, 6 steps): 12 s on 4 vCPUs (AMD EPYC)"}, {"method": "rev-vdW-DF2", "program": "VASP 6.6.1", "values": {"volume": 16.72, "a": 3.697, "b": 14.777, "c": 3.673}, "minus_measured": {"volume": 0.01, "a": -0.009, "b": 0.042, "c": 0.001}, "volume_above_measured_percent": 0.1}, {"method": "revPBE+D3", "program": "our DFT code", "values": {"volume": 15.82, "a": 3.645, "b": 14.359, "c": 3.626}, "minus_measured": {"volume": -0.89, "a": -0.061, "b": -0.376, "c": -0.046}, "volume_above_measured_percent": -5.4, "vCPU_hours": 0.091, "longest_run": "Our DFT code, revPBE+D3 relaxation (6 atoms, 384 k-points, 6 steps): 12 s on 4 vCPUs (AMD EPYC)"}, {"method": "rVV10", "program": "VASP 6.6.1", "values": {"volume": 17.11, "a": 3.718, "b": 14.964, "c": 3.691}, "minus_measured": {"volume": 0.4, "a": 0.012, "b": 0.229, "c": 0.019}, "volume_above_measured_percent": 2.4}, {"method": "vdW-DF-cx", "program": "VASP 6.6.1", "values": {"volume": 16.52, "a": 3.687, "b": 14.675, "c": 3.665}, "minus_measured": {"volume": -0.19, "a": -0.019, "b": -0.06, "c": -0.007}, "volume_above_measured_percent": -1.1}, {"method": "vdW-DF2", "program": "VASP 6.6.1", "values": {"volume": 18.08, "a": 3.775, "b": 15.393, "c": 3.733}, "minus_measured": {"volume": 1.37, "a": 0.069, "b": 0.658, "c": 0.061}, "volume_above_measured_percent": 8.2}, {"method": "vdW-DF3-opt2", "program": "VASP 6.6.1", "values": {"volume": 16.66, "a": 3.693, "b": 14.754, "c": 3.67}, "minus_measured": {"volume": -0.05, "a": -0.013, "b": 0.019, "c": -0.002}, "volume_above_measured_percent": -0.3}], "meta-GGAs": [{"method": "LAK", "program": "VASP 6.6.1", "values": {"volume": 17.07, "a": 3.706, "b": 15.066, "c": 3.669}, "minus_measured": {"volume": 0.36, "a": 0.0, "b": 0.331, "c": -0.003}, "volume_above_measured_percent": 2.2}, {"method": "MS2", "program": "VASP 6.6.1", "values": {"volume": 16.62, "a": 3.69, "b": 14.802, "c": 3.651}, "minus_measured": {"volume": -0.09, "a": -0.016, "b": 0.067, "c": -0.021}, "volume_above_measured_percent": -0.6}, {"method": "OFR2", "program": "VASP 6.6.1", "values": {"volume": 16.63, "a": 3.68, "b": 14.824, "c": 3.659}, "minus_measured": {"volume": -0.08, "a": -0.026, "b": 0.089, "c": -0.013}, "volume_above_measured_percent": -0.5}, {"method": "revTPSS", "program": "VASP 6.6.1", "values": {"volume": 16.38, "a": 3.682, "b": 14.58, "c": 3.661}, "minus_measured": {"volume": -0.33, "a": -0.024, "b": -0.155, "c": -0.011}, "volume_above_measured_percent": -2.0}, {"method": "r²SCAN", "program": "our DFT code", "values": {"volume": 16.75, "a": 3.687, "b": 14.868, "c": 3.666}, "minus_measured": {"volume": 0.04, "a": -0.019, "b": 0.133, "c": -0.006}, "volume_above_measured_percent": 0.2, "vCPU_hours": 0.21, "longest_run": "Our DFT code, r²SCAN single point (6 atoms, 320 k-points, spin-polarised, light settings): 50 s on 4 vCPUs (Intel Xeon)"}, {"method": "r²SCAN", "program": "VASP 6.6.1", "values": {"volume": 16.76, "a": 3.688, "b": 14.885, "c": 3.663}, "minus_measured": {"volume": 0.05, "a": -0.018, "b": 0.15, "c": -0.009}, "volume_above_measured_percent": 0.3}, {"method": "r²SCAN", "program": "ABINIT 10.8.3", "values": {"volume": 16.74, "a": 3.687, "b": 14.88, "c": 3.662}, "minus_measured": {"volume": 0.03, "a": -0.019, "b": 0.145, "c": -0.01}, "volume_above_measured_percent": 0.2}, {"method": "r²SCAN+D3", "program": "our DFT code", "values": {"volume": 16.46, "a": 3.669, "b": 14.742, "c": 3.651}, "minus_measured": {"volume": -0.25, "a": -0.037, "b": 0.007, "c": -0.021}, "volume_above_measured_percent": -1.5, "vCPU_hours": 0.18, "longest_run": "Our DFT code, r²SCAN+D3 relaxation (6 atoms, 384 k-points, 6 steps): 20 s on 4 vCPUs (AMD EPYC)"}, {"method": "r²SCAN+D4", "program": "our DFT code", "values": {"volume": 16.6, "a": 3.678, "b": 14.806, "c": 3.659}, "minus_measured": {"volume": -0.11, "a": -0.028, "b": 0.071, "c": -0.013}, "volume_above_measured_percent": -0.7, "vCPU_hours": 0.17, "longest_run": "Our DFT code, r²SCAN+D4 relaxation (6 atoms, 384 k-points, 6 steps): 21 s on 4 vCPUs (AMD EPYC)"}, {"method": "r²SCAN+rVV10", "program": "our DFT code", "values": {"volume": 16.64, "a": 3.681, "b": 14.812, "c": 3.662}, "minus_measured": {"volume": -0.07, "a": -0.025, "b": 0.077, "c": -0.01}, "volume_above_measured_percent": -0.4, "vCPU_hours": 0.24, "longest_run": "Our DFT code, r²SCAN+rVV10 relaxation (6 atoms, 896 k-points, 4 steps): 21 s on 16 vCPUs (Intel Xeon)"}, {"method": "r²SCAN-L", "program": "VASP 6.6.1", "values": {"volume": 16.8, "a": 3.685, "b": 14.955, "c": 3.659}, "minus_measured": {"volume": 0.09, "a": -0.021, "b": 0.22, "c": -0.013}, "volume_above_measured_percent": 0.6}, {"method": "SCAN", "program": "VASP 6.6.1", "values": {"volume": 16.69, "a": 3.69, "b": 14.841, "c": 3.658}, "minus_measured": {"volume": -0.02, "a": -0.016, "b": 0.106, "c": -0.014}, "volume_above_measured_percent": -0.1}], "hybrid functionals": [{"method": "B3LYP", "program": "our DFT code", "values": {"volume": 17.29, "a": 3.724, "b": 15.143, "c": 3.68}, "minus_measured": {"volume": 0.58, "a": 0.018, "b": 0.408, "c": 0.008}, "volume_above_measured_percent": 3.5, "vCPU_hours": 1.2, "longest_run": "Our DFT code, B3LYP relaxation (6 atoms, 189 k-points, 6 steps): 3.8 min on 16 vCPUs (Intel Xeon)"}, {"method": "HSE06", "program": "our DFT code", "values": {"volume": 16.55, "a": 3.688, "b": 14.743, "c": 3.652}, "minus_measured": {"volume": -0.16, "a": -0.018, "b": 0.008, "c": -0.02}, "volume_above_measured_percent": -1.0, "vCPU_hours": 1.0, "longest_run": "Our DFT code, HSE06 relaxation (6 atoms, 189 k-points, 5 steps): 3.1 min on 16 vCPUs (Intel Xeon)"}, {"method": "HSE06", "program": "VASP 6.6.1", "values": {"volume": 16.52, "a": 3.699, "b": 14.673, "c": 3.653}, "minus_measured": {"volume": -0.19, "a": -0.007, "b": -0.062, "c": -0.019}, "volume_above_measured_percent": -1.1}, {"method": "HSE06+D3", "program": "our DFT code", "values": {"volume": 15.78, "a": 3.638, "b": 14.427, "c": 3.608}, "minus_measured": {"volume": -0.93, "a": -0.068, "b": -0.308, "c": -0.064}, "volume_above_measured_percent": -5.6, "vCPU_hours": 1.1, "longest_run": "Our DFT code, HSE06+D3 relaxation (6 atoms, 189 k-points, 6 steps): 3.2 min on 16 vCPUs (AMD EPYC)"}, {"method": "HSEsol", "program": "our DFT code", "values": {"volume": 16.24, "a": 3.667, "b": 14.613, "c": 3.637}, "minus_measured": {"volume": -0.47, "a": -0.039, "b": -0.122, "c": -0.035}, "volume_above_measured_percent": -2.8, "vCPU_hours": 0.57, "longest_run": "Our DFT code, HSEsol relaxation (6 atoms, 189 k-points, 5 steps): 88 s on 16 vCPUs (AMD EPYC)"}, {"method": "PBE0", "program": "our DFT code", "values": {"volume": 16.52, "a": 3.684, "b": 14.754, "c": 3.647}, "minus_measured": {"volume": -0.19, "a": -0.022, "b": 0.019, "c": -0.025}, "volume_above_measured_percent": -1.2, "vCPU_hours": 0.88, "longest_run": "Our DFT code, PBE0 relaxation (6 atoms, 189 k-points, 6 steps): 2.6 min on 16 vCPUs (AMD EPYC)"}, {"method": "r²SCAN0", "program": "our DFT code", "values": {"volume": 16.5, "a": 3.678, "b": 14.775, "c": 3.644}, "minus_measured": {"volume": -0.21, "a": -0.028, "b": 0.04, "c": -0.028}, "volume_above_measured_percent": -1.3, "vCPU_hours": 2.3, "longest_run": "Our DFT code, r²SCAN0 relaxation (6 atoms, 189 k-points, 7 steps): 8.0 min on 16 vCPUs (Intel Xeon)"}, {"method": "r²SCANh", "program": "our DFT code", "values": {"volume": 16.65, "a": 3.689, "b": 14.813, "c": 3.655}, "minus_measured": {"volume": -0.06, "a": -0.017, "b": 0.078, "c": -0.017}, "volume_above_measured_percent": -0.4, "vCPU_hours": 1.2, "longest_run": "Our DFT code, r²SCANh relaxation (6 atoms, 189 k-points, 4 steps): 3.8 min on 16 vCPUs (Intel Xeon)"}]}, "without_a_value": [{"methods": ["AM05 in VASP"], "why": "It gave no result. The electrons did not reach self-consistency."}]}